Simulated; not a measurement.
{"formula": "HgSe", "space_group": "F-43m", "property": "cell", "units": {"volume": "Å³ per atom", "a": "Å"}, "notes": ["The measured volume is a single paper's, mostly at room temperature, and other papers' can differ from it by 1 or 2%.", "A calculated cell leaves out zero-point and thermal expansion, unless its method names them.", "The starting structure is a measured one from the Crystallography Open Database, with 2 atoms in the primitive cell.", "A method without structure_from relaxed the crystal itself. Its time sums all of its runs on this crystal, with any search of magnetic orders. A method with structure_from starts from that ground state, whose runs its time leaves out, and so does one with relaxed_again_from, which then relaxes the crystal by its own method. Runs on elements and free atoms, which many crystals share, are mostly left out too. Machines differ, so like runs' times can differ severalfold. K-points are counted before symmetry."], "measured": [{"quantity": "volume", "value": 28.15, "conditions": "at an unlisted temperature", "source": "Earley, American Mineralogist 35, 337, 1950; COD 9000047"}, {"quantity": "a", "value": 6.084, "conditions": "at an unlisted temperature", "source": "Earley, American Mineralogist 35, 337, 1950; COD 9000047"}], "calculated": {"learned potentials": [{"method": "MACE-MPA-0 (a learned potential that was trained on PBE), at its own relaxed structure and not DFT's", "program": "UPET 0.3.1; MACE 0.3.16; ASE 3.30", "calculation": "a look by learned potentials", "values": {"volume": 31.1}, "minus_measured": {"volume": 2.95}, "vCPU_hours": 0.27, "longest_run": "The learned potentials MACE-MPA-0, PET-MAD, PET-OMat and PET-OMATPES, relaxation in each (12 atoms): 36 s on 4 vCPUs (AMD EPYC)", "time_is_shared_with": ["PET-MAD", "PET-OMATPES", "PET-OMat"]}, {"method": "PET-MAD (a learned potential that was trained on r²SCAN), at its own relaxed structure and not DFT's", "program": "UPET 0.3.1; MACE 0.3.16; ASE 3.30", "calculation": "a look by learned potentials", "values": {"volume": 29.77}, "minus_measured": {"volume": 1.62}, "vCPU_hours": 0.27, "longest_run": "The learned potentials MACE-MPA-0, PET-MAD, PET-OMat and PET-OMATPES, relaxation in each (12 atoms): 36 s on 4 vCPUs (AMD EPYC)", "time_is_shared_with": ["PET-OMATPES", "PET-OMat", "MACE-MPA-0"]}, {"method": "PET-OMat (a learned potential that was trained on PBE), at its own relaxed structure and not DFT's", "program": "UPET 0.3.1; MACE 0.3.16; ASE 3.30", "calculation": "a look by learned potentials", "values": {"volume": 30.82}, "minus_measured": {"volume": 2.67}, "vCPU_hours": 0.27, "longest_run": "The learned potentials MACE-MPA-0, PET-MAD, PET-OMat and PET-OMATPES, relaxation in each (12 atoms): 36 s on 4 vCPUs (AMD EPYC)", "time_is_shared_with": ["PET-MAD", "PET-OMATPES", "MACE-MPA-0"]}, {"method": "PET-OMATPES (a learned potential that was trained on r²SCAN), at its own relaxed structure and not DFT's", "program": "UPET 0.3.1; MACE 0.3.16; ASE 3.30", "calculation": "a look by learned potentials", "values": {"volume": 29.67}, "minus_measured": {"volume": 1.52}, "vCPU_hours": 0.27, "longest_run": "The learned potentials MACE-MPA-0, PET-MAD, PET-OMat and PET-OMATPES, relaxation in each (12 atoms): 36 s on 4 vCPUs (AMD EPYC)", "time_is_shared_with": ["PET-MAD", "PET-OMat", "MACE-MPA-0"]}], "the local density approximation": [{"method": "LDA", "program": "our DFT code", "values": {"volume": 27.86, "a": 6.063}, "minus_measured": {"volume": -0.29, "a": -0.021}, "volume_above_measured_percent": -1.0, "vCPU_hours": 0.067, "longest_run": "Our DFT code, LDA relaxation (2 atoms, 16×16×16 k-mesh, 4 steps): 20 s on 4 vCPUs (Intel Xeon)"}], "GGAs": [{"method": "AM05", "program": "VASP 6.6.1", "values": {"volume": 29.18, "a": 6.158}, "minus_measured": {"volume": 1.03, "a": 0.074}, "volume_above_measured_percent": 3.7}, {"method": "BLYP", "program": "our DFT code", "values": {"volume": 33.03, "a": 6.417}, "minus_measured": {"volume": 4.88, "a": 0.333}, "volume_above_measured_percent": 17.3, "vCPU_hours": 0.068, "longest_run": "Our DFT code, BLYP relaxation (2 atoms, 15×15×15 k-mesh, 4 steps): 19 s on 4 vCPUs (Intel Xeon)"}, {"method": "PBE", "program": "VASP 6.6.1", "values": {"volume": 30.72, "a": 6.264}, "minus_measured": {"volume": 2.57, "a": 0.18}, "volume_above_measured_percent": 9.1}, {"method": "PBE", "program": "our DFT code", "values": {"volume": 30.66, "a": 6.26}, "minus_measured": {"volume": 2.51, "a": 0.176}, "volume_above_measured_percent": 8.9, "vCPU_hours": 0.071, "longest_run": "Our DFT code, PBE relaxation (2 atoms, 12×12×12 k-mesh, 4 steps): 26 s on 4 vCPUs (Intel Xeon)"}, {"method": "PBEsol", "program": "our DFT code", "values": {"volume": 28.83, "a": 6.133}, "minus_measured": {"volume": 0.68, "a": 0.049}, "volume_above_measured_percent": 2.4, "vCPU_hours": 0.082, "longest_run": "Our DFT code, PBEsol relaxation (2 atoms, 12×12×12 k-mesh, 5 steps): 25 s on 4 vCPUs (Intel Xeon)"}, {"method": "PBEsol", "program": "VASP 6.6.1", "values": {"volume": 28.88, "a": 6.136}, "minus_measured": {"volume": 0.73, "a": 0.052}, "volume_above_measured_percent": 2.6}, {"method": "revPBE", "program": "our DFT code", "values": {"volume": 31.67, "a": 6.328}, "minus_measured": {"volume": 3.52, "a": 0.244}, "volume_above_measured_percent": 12.5, "vCPU_hours": 0.076, "longest_run": "Our DFT code, revPBE relaxation (2 atoms, 12×12×12 k-mesh, 5 steps): 30 s on 4 vCPUs (Intel Xeon)"}, {"method": "RPBE", "program": "our DFT code", "values": {"volume": 32.06, "a": 6.354}, "minus_measured": {"volume": 3.91, "a": 0.27}, "volume_above_measured_percent": 13.9, "vCPU_hours": 0.07, "longest_run": "Our DFT code, RPBE relaxation (2 atoms, 12×12×12 k-mesh, 5 steps): 31 s on 4 vCPUs (Intel Xeon)"}], "GGAs with dispersion forces": [{"method": "BEEF-vdW", "program": "VASP 6.6.1", "values": {"volume": 31.86, "a": 6.34}, "minus_measured": {"volume": 3.71, "a": 0.256}, "volume_above_measured_percent": 13.2}, {"method": "optB86b-vdW", "program": "VASP 6.6.1", "values": {"volume": 29.8, "a": 6.201}, "minus_measured": {"volume": 1.65, "a": 0.117}, "volume_above_measured_percent": 5.9}, {"method": "optB88-vdW", "program": "VASP 6.6.1", "values": {"volume": 30.48, "a": 6.247}, "minus_measured": {"volume": 2.33, "a": 0.163}, "volume_above_measured_percent": 8.3}, {"method": "PBE+D3", "program": "our DFT code", "values": {"volume": 29.39, "a": 6.172}, "minus_measured": {"volume": 1.24, "a": 0.088}, "volume_above_measured_percent": 4.4, "vCPU_hours": 0.091, "longest_run": "Our DFT code, PBE+D3 relaxation (2 atoms, 12×12×12 k-mesh, 4 steps): 31 s on 4 vCPUs (Intel Xeon)"}, {"method": "rev-vdW-DF2", "program": "VASP 6.6.1", "values": {"volume": 29.97, "a": 6.212}, "minus_measured": {"volume": 1.82, "a": 0.128}, "volume_above_measured_percent": 6.5}, {"method": "revPBE+D3", "program": "our DFT code", "values": {"volume": 29.06, "a": 6.149}, "minus_measured": {"volume": 0.91, "a": 0.065}, "volume_above_measured_percent": 3.2, "vCPU_hours": 0.071, "longest_run": "Our DFT code, revPBE+D3 relaxation (2 atoms, 15×15×15 k-mesh, 4 steps): 17 s on 4 vCPUs (Intel Xeon)"}, {"method": "rVV10", "program": "VASP 6.6.1", "values": {"volume": 31.13, "a": 6.292}, "minus_measured": {"volume": 2.98, "a": 0.208}, "volume_above_measured_percent": 10.6}, {"method": "vdW-DF-cx", "program": "VASP 6.6.1", "values": {"volume": 29.28, "a": 6.165}, "minus_measured": {"volume": 1.13, "a": 0.081}, "volume_above_measured_percent": 4.0}, {"method": "vdW-DF2", "program": "VASP 6.6.1", "values": {"volume": 34.09, "a": 6.485}, "minus_measured": {"volume": 5.94, "a": 0.401}, "volume_above_measured_percent": 21.1}, {"method": "vdW-DF3-opt2", "program": "VASP 6.6.1", "values": {"volume": 29.78, "a": 6.199}, "minus_measured": {"volume": 1.63, "a": 0.115}, "volume_above_measured_percent": 5.8}], "meta-GGAs": [{"method": "LAK", "program": "VASP 6.6.1", "values": {"volume": 31.36, "a": 6.307}, "minus_measured": {"volume": 3.21, "a": 0.223}, "volume_above_measured_percent": 11.4}, {"method": "MS2", "program": "VASP 6.6.1", "values": {"volume": 29.09, "a": 6.151}, "minus_measured": {"volume": 0.94, "a": 0.067}, "volume_above_measured_percent": 3.3}, {"method": "OFR2", "program": "VASP 6.6.1", "values": {"volume": 28.95, "a": 6.141}, "minus_measured": {"volume": 0.8, "a": 0.057}, "volume_above_measured_percent": 2.8}, {"method": "revTPSS", "program": "VASP 6.6.1", "values": {"volume": 29.74, "a": 6.196}, "minus_measured": {"volume": 1.59, "a": 0.112}, "volume_above_measured_percent": 5.6}, {"method": "r²SCAN", "program": "our DFT code", "values": {"volume": 29.55, "a": 6.183}, "minus_measured": {"volume": 1.4, "a": 0.099}, "volume_above_measured_percent": 5.0, "vCPU_hours": 0.12, "longest_run": "Our DFT code, r²SCAN relaxation (2 atoms, 12×12×12 k-mesh, 4 steps): 27 s on 4 vCPUs (Intel Xeon)"}, {"method": "r²SCAN", "program": "VASP 6.6.1", "values": {"volume": 29.5, "a": 6.18}, "minus_measured": {"volume": 1.35, "a": 0.096}, "volume_above_measured_percent": 4.8}, {"method": "r²SCAN", "program": "ABINIT 10.8.3", "values": {"volume": 29.62, "a": 6.188}, "minus_measured": {"volume": 1.47, "a": 0.104}, "volume_above_measured_percent": 5.2}, {"method": "r²SCAN+D3", "program": "our DFT code", "values": {"volume": 29.06, "a": 6.149}, "minus_measured": {"volume": 0.91, "a": 0.065}, "volume_above_measured_percent": 3.2, "vCPU_hours": 0.089, "longest_run": "Our DFT code, r²SCAN+D3 relaxation (2 atoms, 12×12×12 k-mesh, 6 steps): 24 s on 4 vCPUs (Intel Xeon)"}, {"method": "r²SCAN+D4", "program": "our DFT code", "values": {"volume": 29.2, "a": 6.159}, "minus_measured": {"volume": 1.05, "a": 0.075}, "volume_above_measured_percent": 3.7, "vCPU_hours": 0.12, "longest_run": "Our DFT code, r²SCAN+D4 relaxation (2 atoms, 15×15×15 k-mesh, 4 steps): 51 s on 4 vCPUs (Intel Xeon)"}, {"method": "r²SCAN+rVV10", "program": "our DFT code", "values": {"volume": 29.0, "a": 6.144}, "minus_measured": {"volume": 0.85, "a": 0.06}, "volume_above_measured_percent": 3.0, "vCPU_hours": 0.17, "longest_run": "Our DFT code, r²SCAN+rVV10 relaxation (2 atoms, 15×15×15 k-mesh, 3 steps): 43 s on 4 vCPUs (Intel Xeon)"}, {"method": "r²SCAN-L", "program": "VASP 6.6.1", "values": {"volume": 30.33, "a": 6.237}, "minus_measured": {"volume": 2.18, "a": 0.153}, "volume_above_measured_percent": 7.8}, {"method": "SCAN", "program": "VASP 6.6.1", "values": {"volume": 29.03, "a": 6.147}, "minus_measured": {"volume": 0.88, "a": 0.063}, "volume_above_measured_percent": 3.1}], "hybrid functionals": [{"method": "B3LYP", "program": "our DFT code", "values": {"volume": 31.32, "a": 6.304}, "minus_measured": {"volume": 3.17, "a": 0.22}, "volume_above_measured_percent": 11.3, "vCPU_hours": 1.7, "longest_run": "Our DFT code, B3LYP relaxation (2 atoms, 9×9×9 k-mesh, 5 steps): 6.0 min on 16 vCPUs (Intel Xeon)"}, {"method": "HSE06", "program": "our DFT code", "values": {"volume": 29.45, "a": 6.176}, "minus_measured": {"volume": 1.3, "a": 0.092}, "volume_above_measured_percent": 4.6, "vCPU_hours": 0.74, "longest_run": "Our DFT code, HSE06 relaxation (2 atoms, 9×9×9 k-mesh, 3 steps): 2.3 min on 16 vCPUs (Intel Xeon)"}, {"method": "HSE06", "program": "VASP 6.6.1", "values": {"volume": 29.49, "a": 6.179}, "minus_measured": {"volume": 1.34, "a": 0.095}, "volume_above_measured_percent": 4.8}, {"method": "HSE06+D3", "program": "our DFT code", "values": {"volume": 28.19, "a": 6.087}, "minus_measured": {"volume": 0.04, "a": 0.003}, "volume_above_measured_percent": 0.1, "vCPU_hours": 0.84, "longest_run": "Our DFT code, HSE06+D3 relaxation (2 atoms, 9×9×9 k-mesh, 4 steps): 2.6 min on 16 vCPUs (Intel Xeon)"}, {"method": "HSEsol", "program": "our DFT code", "values": {"volume": 28.42, "a": 6.103}, "minus_measured": {"volume": 0.27, "a": 0.019}, "volume_above_measured_percent": 0.9, "vCPU_hours": 1.8, "longest_run": "Our DFT code, HSEsol relaxation (2 atoms, 9×9×9 k-mesh, 4 steps): 6.4 min on 16 vCPUs (Intel Xeon)"}, {"method": "PBE0", "program": "our DFT code", "values": {"volume": 29.42, "a": 6.174}, "minus_measured": {"volume": 1.27, "a": 0.09}, "volume_above_measured_percent": 4.5, "vCPU_hours": 0.88, "longest_run": "Our DFT code, PBE0 relaxation (2 atoms, 9×9×9 k-mesh, 4 steps): 2.9 min on 16 vCPUs (Intel Xeon)"}, {"method": "r²SCAN0", "program": "our DFT code", "values": {"volume": 28.9, "a": 6.137}, "minus_measured": {"volume": 0.75, "a": 0.053}, "volume_above_measured_percent": 2.7, "vCPU_hours": 0.66, "longest_run": "Our DFT code, r²SCAN0 relaxation (2 atoms, 9×9×9 k-mesh, 4 steps): 73 s on 16 vCPUs (Intel Xeon)"}, {"method": "r²SCANh", "program": "our DFT code", "values": {"volume": 29.27, "a": 6.164}, "minus_measured": {"volume": 1.12, "a": 0.08}, "volume_above_measured_percent": 4.0, "vCPU_hours": 0.39, "longest_run": "Our DFT code, r²SCANh relaxation (2 atoms, 9×9×9 k-mesh, 4 steps): 67 s on 16 vCPUs (Intel Xeon)"}]}, "without_a_value": [{"methods": ["AFQMC on the volume"], "why": "Our set-up doesn't run it: As it's set up here, AFQMC walks closed shells at one k-point, so it takes only an insulator without moments, and this crystal isn't one."}]}